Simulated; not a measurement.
{"formula": "CeRhIn5", "space_group": "P4/mmm", "property": "Sommerfeld coefficient", "units": {"Sommerfeld coefficient": "mJ/(mol K²)"}, "notes": ["A measured coefficient includes the enhancement of the electrons' mass by phonons and by spin fluctuations.", "A value from a ground state's bands leaves out spin–orbit coupling.", "The starting structure is a calculated one from the Materials Project, with 7 atoms in the primitive cell.", "Each ground state has the lowest of a few collinear magnetic orders, which needn't be the real crystal's.", "A method without structure_from relaxed the crystal itself. Its time sums all of its runs on this crystal, with any search of magnetic orders. A method with structure_from starts from that ground state, whose runs its time leaves out, and so does one with relaxed_again_from, which then relaxes the crystal by its own method. Runs on elements and free atoms, which many crystals share, are mostly left out too. Machines differ, so like runs' times can differ severalfold. K-points are counted before symmetry."], "measured": [{"quantity": "Sommerfeld coefficient", "value": 50, "conditions": "roughly, in a crystal that orders antiferromagnetically at 3.8 K", "source": "quoted by Chen et al., arXiv:cond-mat/0211320, 2002"}], "calculated": {"the local density approximation": [{"method": "LDA's bands alone, averaged over about 0.1 eV", "program": "our DFT code", "qualified_as": {"Sommerfeld coefficient": "in its own ferromagnetic order"}, "values": {"Sommerfeld coefficient": 16.5}, "minus_measured": {"Sommerfeld coefficient": -33.5}, "magnetic_order": "ferromagnetic", "vCPU_hours": 2.9, "longest_run": "Our DFT code, LDA single point (14 atoms, 128 k-points, spin-polarised, light settings): 4.0 min on 4 vCPUs (Intel Xeon)"}], "GGAs": [{"method": "AM05's bands alone, averaged over about 0.1 eV", "program": "VASP 6.6.1", "qualified_as": {"Sommerfeld coefficient": "in its own ferromagnetic order"}, "values": {"Sommerfeld coefficient": 16.2}, "minus_measured": {"Sommerfeld coefficient": -33.8}, "magnetic_order": "ferromagnetic, undecided"}, {"method": "BLYP's bands alone, averaged over about 0.1 eV", "program": "our DFT code", "qualified_as": {"Sommerfeld coefficient": "in its own ferromagnetic order"}, "values": {"Sommerfeld coefficient": 18.0}, "minus_measured": {"Sommerfeld coefficient": -32.0}, "magnetic_order": "ferromagnetic, undecided", "vCPU_hours": 4.7, "longest_run": "Our DFT code, BLYP single point (14 atoms, 128 k-points, spin-polarised, light settings): 4.0 min on 4 vCPUs (Intel Xeon)"}, {"method": "PBE's bands alone, averaged over about 0.1 eV", "program": "our DFT code", "qualified_as": {"Sommerfeld coefficient": "in its own ferromagnetic order"}, "values": {"Sommerfeld coefficient": 16.6}, "minus_measured": {"Sommerfeld coefficient": -33.4}, "magnetic_order": "ferromagnetic", "vCPU_hours": 2.6, "longest_run": "Our DFT code, PBE relaxation (7 atoms, 256 k-points, spin-polarised, 7 steps): 4.5 min on 4 vCPUs (Intel Xeon)"}, {"method": "PBEsol's bands alone, averaged over about 0.1 eV", "program": "our DFT code", "qualified_as": {"Sommerfeld coefficient": "in its own ferromagnetic order"}, "values": {"Sommerfeld coefficient": 16.0}, "minus_measured": {"Sommerfeld coefficient": -34.0}, "magnetic_order": "ferromagnetic", "vCPU_hours": 3.8, "longest_run": "Our DFT code, PBEsol relaxation (7 atoms, 256 k-points, spin-polarised, 5 steps): 3.1 min on 4 vCPUs (Intel Xeon)"}, {"method": "revPBE's bands alone, averaged over about 0.1 eV", "program": "our DFT code", "qualified_as": {"Sommerfeld coefficient": "in its own ferromagnetic order"}, "values": {"Sommerfeld coefficient": 16.7}, "minus_measured": {"Sommerfeld coefficient": -33.3}, "magnetic_order": "ferromagnetic, undecided", "vCPU_hours": 4.7, "longest_run": "Our DFT code, revPBE single point (28 atoms, 64 k-points, spin-polarised, light settings): 5.0 min on 16 vCPUs (Intel Xeon)"}, {"method": "RPBE's bands alone, averaged over about 0.1 eV", "program": "our DFT code", "qualified_as": {"Sommerfeld coefficient": "in its own antiferromagnetic order"}, "values": {"Sommerfeld coefficient": 19.5}, "minus_measured": {"Sommerfeld coefficient": -30.5}, "magnetic_order": "antiferromagnetic, undecided", "vCPU_hours": 4.1, "longest_run": "Our DFT code, RPBE single point (14 atoms, 256 k-points, spin-polarised): 9.6 min on 4 vCPUs (Intel Xeon)"}], "GGAs with dispersion forces": [{"method": "BEEF-vdW's bands alone, averaged over about 0.1 eV", "program": "VASP 6.6.1", "qualified_as": {"Sommerfeld coefficient": "in its own antiferromagnetic order"}, "values": {"Sommerfeld coefficient": 16.2}, "minus_measured": {"Sommerfeld coefficient": -33.8}, "magnetic_order": "antiferromagnetic, undecided"}, {"method": "optB88-vdW's bands alone, averaged over about 0.1 eV", "program": "VASP 6.6.1", "qualified_as": {"Sommerfeld coefficient": "in its own ferromagnetic order"}, "values": {"Sommerfeld coefficient": 15.9}, "minus_measured": {"Sommerfeld coefficient": -34.1}, "magnetic_order": "ferromagnetic"}, {"method": "PBE+D3's bands alone, averaged over about 0.1 eV", "program": "our DFT code", "qualified_as": {"Sommerfeld coefficient": "in its own ferromagnetic order"}, "values": {"Sommerfeld coefficient": 15.6}, "minus_measured": {"Sommerfeld coefficient": -34.4}, "magnetic_order": "ferromagnetic", "vCPU_hours": 2.8, "longest_run": "Our DFT code, PBE+D3 single point (14 atoms, 128 k-points, spin-polarised, light settings): 4.2 min on 4 vCPUs (Intel Xeon)"}, {"method": "revPBE+D3's bands alone, averaged over about 0.1 eV", "program": "our DFT code", "qualified_as": {"Sommerfeld coefficient": "in its own ferromagnetic order"}, "values": {"Sommerfeld coefficient": 15.4}, "minus_measured": {"Sommerfeld coefficient": -34.6}, "magnetic_order": "ferromagnetic", "vCPU_hours": 10, "longest_run": "Our DFT code, revPBE+D3 single point (28 atoms, 216 k-points, spin-polarised): 11 min on 32 vCPUs (AMD EPYC)"}, {"method": "rVV10's bands alone, averaged over about 0.1 eV", "program": "VASP 6.6.1", "qualified_as": {"Sommerfeld coefficient": "in its own ferromagnetic order"}, "values": {"Sommerfeld coefficient": 15.7}, "minus_measured": {"Sommerfeld coefficient": -34.3}, "magnetic_order": "ferromagnetic, undecided"}, {"method": "vdW-DF2's bands alone, averaged over about 0.1 eV", "program": "VASP 6.6.1", "qualified_as": {"Sommerfeld coefficient": "in its own ferromagnetic order"}, "values": {"Sommerfeld coefficient": 14.0}, "minus_measured": {"Sommerfeld coefficient": -36.0}, "magnetic_order": "ferromagnetic"}], "meta-GGAs": [{"method": "LAK's bands alone, averaged over about 0.1 eV", "program": "VASP 6.6.1", "qualified_as": {"Sommerfeld coefficient": "in its own antiferromagnetic order"}, "values": {"Sommerfeld coefficient": 6.45}, "minus_measured": {"Sommerfeld coefficient": -43.55}, "magnetic_order": "antiferromagnetic"}, {"method": "MS2's bands alone, averaged over about 0.1 eV", "program": "VASP 6.6.1", "qualified_as": {"Sommerfeld coefficient": "in its own antiferromagnetic order"}, "values": {"Sommerfeld coefficient": 7.64}, "minus_measured": {"Sommerfeld coefficient": -42.36}, "magnetic_order": "antiferromagnetic, undecided"}, {"method": "revTPSS's bands alone, averaged over about 0.1 eV", "program": "VASP 6.6.1", "qualified_as": {"Sommerfeld coefficient": "in its own ferromagnetic order"}, "values": {"Sommerfeld coefficient": 13.0}, "minus_measured": {"Sommerfeld coefficient": -37.0}, "magnetic_order": "ferromagnetic, undecided"}, {"method": "r²SCAN's bands alone, averaged over about 0.1 eV", "program": "our DFT code", "qualified_as": {"Sommerfeld coefficient": "in its own antiferromagnetic order"}, "values": {"Sommerfeld coefficient": 8.03}, "minus_measured": {"Sommerfeld coefficient": -41.97}, "magnetic_order": "antiferromagnetic", "vCPU_hours": 5.2, "longest_run": "Our DFT code, r²SCAN single point (14 atoms, 128 k-points, spin-polarised, light settings): 13 min on 4 vCPUs (Intel Xeon)"}, {"method": "r²SCAN's bands alone, averaged over about 0.1 eV", "program": "VASP 6.6.1", "qualified_as": {"Sommerfeld coefficient": "in its own antiferromagnetic order"}, "values": {"Sommerfeld coefficient": 7.56}, "minus_measured": {"Sommerfeld coefficient": -42.44}, "magnetic_order": "antiferromagnetic, undecided"}, {"method": "r²SCAN+D3's bands alone, averaged over about 0.1 eV", "program": "our DFT code", "qualified_as": {"Sommerfeld coefficient": "in its own antiferromagnetic order"}, "values": {"Sommerfeld coefficient": 7.61}, "minus_measured": {"Sommerfeld coefficient": -42.39}, "magnetic_order": "antiferromagnetic", "vCPU_hours": 4.1, "longest_run": "Our DFT code, r²SCAN+D3 single point (7 atoms, 256 k-points, spin-polarised, light settings): 7.8 min on 4 vCPUs (Intel Xeon)"}, {"method": "r²SCAN+D4's bands alone, averaged over about 0.1 eV", "program": "our DFT code", "qualified_as": {"Sommerfeld coefficient": "in its own antiferromagnetic order"}, "values": {"Sommerfeld coefficient": 7.7}, "minus_measured": {"Sommerfeld coefficient": -42.3}, "magnetic_order": "antiferromagnetic", "vCPU_hours": 4.7, "longest_run": "Our DFT code, r²SCAN+D4 single point (14 atoms, 128 k-points, spin-polarised, light settings): 11 min on 4 vCPUs (Intel Xeon)"}, {"method": "r²SCAN+rVV10's bands alone, averaged over about 0.1 eV", "program": "our DFT code", "qualified_as": {"Sommerfeld coefficient": "in its own antiferromagnetic order"}, "values": {"Sommerfeld coefficient": 7.57}, "minus_measured": {"Sommerfeld coefficient": -42.43}, "magnetic_order": "antiferromagnetic", "vCPU_hours": 3.6, "longest_run": "Our DFT code, r²SCAN+rVV10 single point (7 atoms, 256 k-points, spin-polarised, light settings): 4.8 min on 4 vCPUs (Intel Xeon)"}, {"method": "SCAN's bands alone, averaged over about 0.1 eV", "program": "VASP 6.6.1", "qualified_as": {"Sommerfeld coefficient": "in its own antiferromagnetic order"}, "values": {"Sommerfeld coefficient": 8.22}, "minus_measured": {"Sommerfeld coefficient": -41.78}, "magnetic_order": "antiferromagnetic"}]}, "without_a_value": [{"methods": ["rev-vdW-DF2 in VASP", "optB86b-vdW in VASP", "vdW-DF-cx in VASP", "vdW-DF3-opt2 in VASP"], "why": "It gave no result. The electrons settled in another state when the bands were calculated."}, {"methods": ["OFR2 in VASP"], "why": "Our set-up doesn't run it."}]}